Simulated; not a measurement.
{"formula": "EuIn2As2", "space_group": "P6_3/mmc", "property": "magnetic order and moments", "units": {}, "notes": ["A real order can be non-collinear, or repeat over a longer distance than any of the few arrangements that are calculated.", "A calculated order is given here only by its sort, so an antiferromagnetic one may have another pattern than the measured one.", "The measured volume is a single paper's, mostly at room temperature, and other papers' can differ from it by 1 or 2%.", "The starting structure is a measured one from the Crystallography Open Database, with 10 atoms in the primitive cell.", "Each ground state has the lowest of a few collinear magnetic orders, which needn't be the real crystal's.", "A method without structure_from relaxed the crystal itself. Its time sums all of its runs on this crystal, with any search of magnetic orders. A method with structure_from starts from that ground state, whose runs its time leaves out, and so does one with relaxed_again_from, which then relaxes the crystal by its own method. Runs on elements and free atoms, which many crystals share, are mostly left out too. Machines differ, so like runs' times can differ severalfold. K-points are counted before symmetry."], "measured": [{"quantity": "magnetic order", "value": "antiferromagnetic", "conditions": "in a broken-helix pattern, at 6 K, by neutron diffraction, on a single crystal", "source": "Riberolles et al., Nature Communications, 2021"}], "calculated": {"the local density approximation": [{"method": "LDA, among collinear orders", "program": "our DFT code", "qualified_as": {"magnetic order": "undecided"}, "values": {"magnetic order": "ferromagnetic"}, "volume_above_measured_percent": -5.5, "vCPU_hours": 2.7, "longest_run": "Our DFT code, LDA single point (40 atoms, 72 k-points, spin-polarised, light settings): 2.1 min on 16 vCPUs (Intel Xeon)"}], "GGAs": [{"method": "BLYP, among collinear orders", "program": "our DFT code", "qualified_as": {"magnetic order": "undecided"}, "values": {"magnetic order": "ferromagnetic"}, "volume_above_measured_percent": 11.8, "vCPU_hours": 1.2, "longest_run": "Our DFT code, BLYP single point (10 atoms, 484 k-points, spin-polarised): 85 s on 4 vCPUs (Intel Xeon)"}, {"method": "PBE, among collinear orders", "program": "our DFT code", "qualified_as": {"magnetic order": "undecided"}, "values": {"magnetic order": "ferromagnetic"}, "volume_above_measured_percent": 4.0, "vCPU_hours": 1.9, "longest_run": "Our DFT code, PBE single point (10 atoms, 576 k-points, spin-polarised): 2.2 min on 4 vCPUs (Intel Xeon)"}, {"method": "PBEsol, among collinear orders", "program": "our DFT code", "qualified_as": {"magnetic order": "undecided"}, "values": {"magnetic order": "ferromagnetic"}, "volume_above_measured_percent": -2.0, "vCPU_hours": 2.2, "longest_run": "Our DFT code, PBEsol single point (10 atoms, 576 k-points, spin-polarised): 2.0 min on 4 vCPUs (Intel Xeon)"}, {"method": "revPBE, among collinear orders", "program": "our DFT code", "qualified_as": {"magnetic order": "undecided"}, "values": {"magnetic order": "ferromagnetic"}, "volume_above_measured_percent": 7.1, "vCPU_hours": 2.5, "longest_run": "Our DFT code, revPBE single point (10 atoms, 576 k-points, spin-polarised): 2.3 min on 4 vCPUs (Intel Xeon)"}, {"method": "RPBE, among collinear orders", "program": "our DFT code", "qualified_as": {"magnetic order": "undecided"}, "values": {"magnetic order": "ferromagnetic"}, "volume_above_measured_percent": 8.3, "vCPU_hours": 1.3, "longest_run": "Our DFT code, RPBE single point (10 atoms, 576 k-points, spin-polarised): 1.7 min on 4 vCPUs (Intel Xeon)"}], "GGAs with dispersion forces": [{"method": "PBE+D3, among collinear orders", "program": "our DFT code", "qualified_as": {"magnetic order": "undecided"}, "values": {"magnetic order": "ferromagnetic"}, "volume_above_measured_percent": -0.5, "vCPU_hours": 2.2, "longest_run": "Our DFT code, PBE+D3 single point (10 atoms, 576 k-points, spin-polarised): 2.0 min on 4 vCPUs (Intel Xeon)"}, {"method": "revPBE+D3, among collinear orders", "program": "our DFT code", "qualified_as": {"magnetic order": "undecided"}, "values": {"magnetic order": "ferromagnetic"}, "volume_above_measured_percent": -1.5, "vCPU_hours": 2.1, "longest_run": "Our DFT code, revPBE+D3 single point with band energies (10 atoms, 576 k-points, bands at 11 k-points, spin-polarised): 1.9 min on 4 vCPUs (Intel Xeon)"}], "meta-GGAs": [{"method": "LAK, among collinear orders", "program": "VASP 6.6.1", "qualified_as": {"magnetic order": "undecided"}, "values": {"magnetic order": "ferromagnetic"}, "volume_above_measured_percent": 7.3}, {"method": "r²SCAN+D3, among collinear orders", "program": "our DFT code", "qualified_as": {"magnetic order": "undecided"}, "values": {"magnetic order": "ferromagnetic"}, "volume_above_measured_percent": -0.4, "vCPU_hours": 3.4, "longest_run": "Our DFT code, r²SCAN+D3 single point with band energies (10 atoms, 576 k-points, bands at 245 k-points, spin-polarised): 1.9 min on 16 vCPUs (Intel Xeon)"}, {"method": "r²SCAN+D4, among collinear orders", "program": "our DFT code", "qualified_as": {"magnetic order": "undecided"}, "values": {"magnetic order": "ferromagnetic"}, "volume_above_measured_percent": 0.3, "vCPU_hours": 2.8, "longest_run": "Our DFT code, r²SCAN+D4 single point (40 atoms, 72 k-points, spin-polarised, light settings): 2.1 min on 16 vCPUs (Intel Xeon)"}, {"method": "r²SCAN+rVV10, among collinear orders", "program": "our DFT code", "qualified_as": {"magnetic order": "undecided"}, "values": {"magnetic order": "ferromagnetic"}, "volume_above_measured_percent": -0.3, "vCPU_hours": 2.4, "longest_run": "Our DFT code, r²SCAN+rVV10 single point with band energies (10 atoms, 576 k-points, bands at 245 k-points, spin-polarised): 2.1 min on 16 vCPUs (Intel Xeon)"}, {"method": "r²SCAN, among collinear orders", "program": "our DFT code", "qualified_as": {"magnetic order": "undecided"}, "values": {"magnetic order": "ferromagnetic"}, "volume_above_measured_percent": 1.5, "vCPU_hours": 3.2, "longest_run": "Our DFT code, r²SCAN single point (40 atoms, 72 k-points, spin-polarised, light settings): 2.2 min on 16 vCPUs (Intel Xeon)"}], "hybrid functionals": [{"method": "B3LYP, among a few collinear orders from r²SCAN's search", "program": "our DFT code", "qualified_as": {"magnetic order": "undecided"}, "values": {"magnetic order": "ferromagnetic"}, "volume_above_measured_percent": 7.9, "vCPU_hours": 19, "longest_run": "Our DFT code, B3LYP relaxation (10 atoms, 72 k-points, spin-polarised, 7 steps): 13 min on 16 vCPUs (Intel Xeon)"}, {"method": "HSE06+D3, among a few collinear orders from r²SCAN's search", "program": "our DFT code", "qualified_as": {"magnetic order": "undecided"}, "values": {"magnetic order": "ferromagnetic"}, "volume_above_measured_percent": -2.9, "vCPU_hours": 15, "longest_run": "Our DFT code, HSE06+D3 relaxation (10 atoms, 72 k-points, spin-polarised, 5 steps): 17 min on 16 vCPUs (Intel Xeon)"}, {"method": "HSE06, among a few collinear orders from r²SCAN's search", "program": "our DFT code", "qualified_as": {"magnetic order": "undecided"}, "values": {"magnetic order": "ferromagnetic"}, "volume_above_measured_percent": 2.5, "vCPU_hours": 13, "longest_run": "Our DFT code, HSE06 relaxation (10 atoms, 72 k-points, spin-polarised, 5 steps): 9.5 min on 16 vCPUs (AMD EPYC)"}, {"method": "HSEsol, among a few collinear orders from r²SCAN's search", "program": "our DFT code", "qualified_as": {"magnetic order": "undecided"}, "values": {"magnetic order": "ferromagnetic"}, "volume_above_measured_percent": -1.1, "vCPU_hours": 28, "longest_run": "Our DFT code, HSEsol relaxation (10 atoms, 72 k-points, spin-polarised, 5 steps): 28 min on 16 vCPUs (Intel Xeon)"}, {"method": "PBE0, among a few collinear orders from r²SCAN's search", "program": "our DFT code", "qualified_as": {"magnetic order": "undecided"}, "values": {"magnetic order": "ferromagnetic"}, "volume_above_measured_percent": 2.2, "vCPU_hours": 28, "longest_run": "Our DFT code, PBE0 relaxation (10 atoms, 72 k-points, spin-polarised, 6 steps): 10 min on 16 vCPUs (Intel Xeon)"}, {"method": "r²SCAN0, among a few collinear orders from r²SCAN's search", "program": "our DFT code", "values": {"magnetic order": "antiferromagnetic"}, "volume_above_measured_percent": 1.1, "vCPU_hours": 23, "longest_run": "Our DFT code, r²SCAN0 relaxation (10 atoms, 72 k-points, spin-polarised, 5 steps): 13 min on 16 vCPUs (Intel Xeon)"}, {"method": "r²SCANh, among a few collinear orders from r²SCAN's search", "program": "our DFT code", "qualified_as": {"magnetic order": "undecided"}, "values": {"magnetic order": "antiferromagnetic"}, "volume_above_measured_percent": 1.4, "vCPU_hours": 14, "longest_run": "Our DFT code, r²SCANh single point (10 atoms, 72 k-points, spin-polarised): 7.2 min on 16 vCPUs (Intel Xeon)"}]}, "without_a_value": [{"methods": ["AM05 in VASP", "BEEF-vdW in VASP", "vdW-DF2 in VASP", "rev-vdW-DF2 in VASP", "optB86b-vdW in VASP", "optB88-vdW in VASP", "vdW-DF-cx in VASP", "vdW-DF3-opt2 in VASP", "rVV10 in VASP", "r²SCAN in VASP"], "why": "It gave no result. The electrons did not reach self-consistency."}, {"methods": ["SCAN in VASP"], "why": "Our set-up doesn't run it."}, {"methods": ["revTPSS in VASP"], "why": "Our set-up doesn't run it."}, {"methods": ["MS2 in VASP"], "why": "Our set-up doesn't run it."}, {"methods": ["OFR2 in VASP"], "why": "Our set-up doesn't run it."}]}